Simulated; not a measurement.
{"formula": "Zr2Ni", "space_group": "I4/mcm", "property": "cell", "units": {"volume": "Å³ per atom", "a": "Å", "c": "Å"}, "notes": ["The measured volume is a single paper's, mostly at room temperature, and other papers' can differ from it by 1 or 2%.", "A calculated cell leaves out zero-point and thermal expansion, unless its method names them.", "The starting structure is a measured one from the Crystallography Open Database, with 6 atoms in the primitive cell.", "Each ground state has the lowest of a few collinear magnetic orders, which needn't be the real crystal's.", "A method without structure_from relaxed the crystal itself. Its time sums all of its runs on this crystal, with any search of magnetic orders. A method with structure_from starts from that ground state, whose runs its time leaves out, and so does one with relaxed_again_from, which then relaxes the crystal by its own method. Runs on elements and free atoms, which many crystals share, are mostly left out too. Machines differ, so like runs' times can differ severalfold. K-points are counted before symmetry."], "measured": [{"quantity": "volume", "value": 18.47, "conditions": "at an unlisted temperature", "source": "Zeitschrift für Physikalische Chemie (Frankfurt Am Main) 163, 219, 1989; COD 1539772"}, {"quantity": "a", "value": 6.487, "conditions": "at an unlisted temperature", "source": "Zeitschrift für Physikalische Chemie (Frankfurt Am Main) 163, 219, 1989; COD 1539772"}, {"quantity": "c", "value": 5.266, "conditions": "at an unlisted temperature", "source": "Zeitschrift für Physikalische Chemie (Frankfurt Am Main) 163, 219, 1989; COD 1539772"}], "calculated": {"learned potentials": [{"method": "MACE-MPA-0 (a learned potential that was trained on PBE), at its own relaxed structure and not DFT's", "program": "UPET 0.3.1; MACE 0.3.16; ASE 3.30", "calculation": "a look by learned potentials", "values": {"volume": 18.7}, "minus_measured": {"volume": 0.23}, "vCPU_hours": 0.22, "longest_run": "The learned potentials MACE-MPA-0, PET-MAD, PET-OMat and PET-OMATPES, relaxation in each (1 atom): 26 s on 4 vCPUs (AMD EPYC)", "time_is_shared_with": ["PET-OMATPES", "PET-OMat"]}, {"method": "PET-OMat (a learned potential that was trained on PBE), at its own relaxed structure and not DFT's", "program": "UPET 0.3.1; MACE 0.3.16; ASE 3.30", "calculation": "a look by learned potentials", "values": {"volume": 18.45}, "minus_measured": {"volume": -0.02}, "vCPU_hours": 0.22, "longest_run": "The learned potentials MACE-MPA-0, PET-MAD, PET-OMat and PET-OMATPES, relaxation in each (1 atom): 26 s on 4 vCPUs (AMD EPYC)", "time_is_shared_with": ["PET-OMATPES", "MACE-MPA-0"]}, {"method": "PET-OMATPES (a learned potential that was trained on r²SCAN), at its own relaxed structure and not DFT's", "program": "UPET 0.3.1; MACE 0.3.16; ASE 3.30", "calculation": "a look by learned potentials", "values": {"volume": 18.29}, "minus_measured": {"volume": -0.18}, "vCPU_hours": 0.22, "longest_run": "The learned potentials MACE-MPA-0, PET-MAD, PET-OMat and PET-OMATPES, relaxation in each (1 atom): 26 s on 4 vCPUs (AMD EPYC)", "time_is_shared_with": ["PET-OMat", "MACE-MPA-0"]}], "the local density approximation": [{"method": "LDA", "program": "our DFT code", "values": {"volume": 17.15, "a": 6.368, "c": 5.076}, "minus_measured": {"volume": -1.32, "a": -0.119, "c": -0.19}, "volume_above_measured_percent": -7.1, "magnetic_order": "none", "vCPU_hours": 0.73, "longest_run": "Our DFT code, LDA single point (6 atoms, 7×7×7 k-mesh, spin-polarised, light settings): 76 s on 4 vCPUs (AMD EPYC)"}], "GGAs": [{"method": "BLYP", "program": "our DFT code", "values": {"volume": 19.16, "a": 6.563, "c": 5.338}, "minus_measured": {"volume": 0.69, "a": 0.076, "c": 0.072}, "volume_above_measured_percent": 3.8, "magnetic_order": "none", "vCPU_hours": 0.85, "longest_run": "Our DFT code, BLYP single point (6 atoms, 7×7×7 k-mesh, spin-polarised, light settings): 1.9 min on 4 vCPUs (Intel Xeon)"}, {"method": "PBE", "program": "VASP 6.6.1", "values": {"volume": 18.45, "a": 6.504, "c": 5.233}, "minus_measured": {"volume": -0.02, "a": 0.017, "c": -0.033}, "volume_above_measured_percent": -0.1, "magnetic_order": "none"}, {"method": "PBE", "program": "our DFT code", "values": {"volume": 18.46, "a": 6.505, "c": 5.235}, "minus_measured": {"volume": -0.01, "a": 0.018, "c": -0.031}, "volume_above_measured_percent": 0.0, "magnetic_order": "none", "vCPU_hours": 0.94, "longest_run": "Our DFT code, PBE single point (6 atoms, 7×7×7 k-mesh, spin-polarised, light settings): 1.7 min on 4 vCPUs (Intel Xeon)"}, {"method": "PBEsol", "program": "our DFT code", "values": {"volume": 17.68, "a": 6.423, "c": 5.144}, "minus_measured": {"volume": -0.79, "a": -0.064, "c": -0.122}, "volume_above_measured_percent": -4.2, "magnetic_order": "none", "vCPU_hours": 0.77, "longest_run": "Our DFT code, PBEsol single point (12 atoms, 160 k-points, spin-polarised, light settings): 76 s on 4 vCPUs (Intel Xeon)"}, {"method": "PBEsol", "program": "VASP 6.6.1", "values": {"volume": 17.7, "a": 6.43, "c": 5.138}, "minus_measured": {"volume": -0.77, "a": -0.057, "c": -0.128}, "volume_above_measured_percent": -4.1, "magnetic_order": "none"}, {"method": "revPBE", "program": "our DFT code", "values": {"volume": 18.79, "a": 6.537, "c": 5.276}, "minus_measured": {"volume": 0.32, "a": 0.05, "c": 0.01}, "volume_above_measured_percent": 1.7, "magnetic_order": "none", "vCPU_hours": 0.78, "longest_run": "Our DFT code, revPBE single point (12 atoms, 160 k-points, spin-polarised, light settings): 2.0 min on 4 vCPUs (Intel Xeon)"}, {"method": "RPBE", "program": "our DFT code", "values": {"volume": 18.92, "a": 6.55, "c": 5.292}, "minus_measured": {"volume": 0.45, "a": 0.063, "c": 0.026}, "volume_above_measured_percent": 2.5, "magnetic_order": "none", "vCPU_hours": 0.86, "longest_run": "Our DFT code, RPBE single point (12 atoms, 160 k-points, spin-polarised, light settings): 1.9 min on 4 vCPUs (Intel Xeon)"}, {"method": "PBEsol, at 300 K with vibrations, on the crystal relaxed again in that", "program": "Our DFT code; the learned potential PET-OMAD; the learned potential PET-MAD; the learned potential PET-OMat", "relaxed_again_from": "r²SCAN", "calculation": "quasi-harmonic phonons", "notes": ["Learned potentials only chose its wavevectors and screened its stability."], "values": {"volume": 17.87}, "details": {"volume": "and 17.68 without them"}, "minus_measured": {"volume": -0.6}, "vCPU_hours": 1.3, "longest_run": "Our DFT code, PBEsol single point (12 atoms, 168 k-points): 60 s on 4 vCPUs (Intel Xeon)"}], "GGAs with dispersion forces": [{"method": "BEEF-vdW", "program": "VASP 6.6.1", "values": {"volume": 18.63, "a": 6.522, "c": 5.257}, "minus_measured": {"volume": 0.16, "a": 0.035, "c": -0.009}, "volume_above_measured_percent": 0.9, "magnetic_order": "none"}, {"method": "optB86b-vdW", "program": "VASP 6.6.1", "values": {"volume": 17.96, "a": 6.455, "c": 5.174}, "minus_measured": {"volume": -0.51, "a": -0.032, "c": -0.092}, "volume_above_measured_percent": -2.7, "magnetic_order": "none"}, {"method": "optB88-vdW", "program": "VASP 6.6.1", "values": {"volume": 18.26, "a": 6.482, "c": 5.214}, "minus_measured": {"volume": -0.21, "a": -0.005, "c": -0.052}, "volume_above_measured_percent": -1.1, "magnetic_order": "none"}, {"method": "PBE+D3", "program": "our DFT code", "values": {"volume": 17.73, "a": 6.43, "c": 5.146}, "minus_measured": {"volume": -0.74, "a": -0.057, "c": -0.12}, "volume_above_measured_percent": -4.0, "magnetic_order": "none", "vCPU_hours": 0.97, "longest_run": "Our DFT code, PBE+D3 single point (12 atoms, 160 k-points, spin-polarised, light settings): 2.0 min on 4 vCPUs (Intel Xeon)"}, {"method": "rev-vdW-DF2", "program": "VASP 6.6.1", "values": {"volume": 18.03, "a": 6.461, "c": 5.183}, "minus_measured": {"volume": -0.44, "a": -0.026, "c": -0.083}, "volume_above_measured_percent": -2.4, "magnetic_order": "none"}, {"method": "revPBE+D3", "program": "our DFT code", "values": {"volume": 17.44, "a": 6.402, "c": 5.108}, "minus_measured": {"volume": -1.03, "a": -0.085, "c": -0.158}, "volume_above_measured_percent": -5.5, "magnetic_order": "none", "vCPU_hours": 0.75, "longest_run": "Our DFT code, revPBE+D3 single point (12 atoms, 160 k-points, spin-polarised, light settings): 73 s on 4 vCPUs (Intel Xeon)"}, {"method": "rVV10", "program": "VASP 6.6.1", "values": {"volume": 18.77, "a": 6.536, "c": 5.273}, "minus_measured": {"volume": 0.3, "a": 0.049, "c": 0.007}, "volume_above_measured_percent": 1.6, "magnetic_order": "none"}, {"method": "vdW-DF-cx", "program": "VASP 6.6.1", "values": {"volume": 17.78, "a": 6.433, "c": 5.155}, "minus_measured": {"volume": -0.69, "a": -0.054, "c": -0.111}, "volume_above_measured_percent": -3.7, "magnetic_order": "none"}, {"method": "vdW-DF2", "program": "VASP 6.6.1", "values": {"volume": 19.61, "a": 6.612, "c": 5.383}, "minus_measured": {"volume": 1.14, "a": 0.125, "c": 0.117}, "volume_above_measured_percent": 6.2, "magnetic_order": "none"}, {"method": "vdW-DF3-opt2", "program": "VASP 6.6.1", "values": {"volume": 17.97, "a": 6.454, "c": 5.175}, "minus_measured": {"volume": -0.5, "a": -0.033, "c": -0.091}, "volume_above_measured_percent": -2.7, "magnetic_order": "none"}], "meta-GGAs": [{"method": "LAK", "program": "VASP 6.6.1", "values": {"volume": 19.41, "a": 6.571, "c": 5.395}, "minus_measured": {"volume": 0.94, "a": 0.084, "c": 0.129}, "volume_above_measured_percent": 5.1, "magnetic_order": "none"}, {"method": "MS2", "program": "VASP 6.6.1", "values": {"volume": 18.06, "a": 6.452, "c": 5.204}, "minus_measured": {"volume": -0.41, "a": -0.035, "c": -0.062}, "volume_above_measured_percent": -2.2, "magnetic_order": "none"}, {"method": "revTPSS", "program": "VASP 6.6.1", "values": {"volume": 17.88, "a": 6.445, "c": 5.165}, "minus_measured": {"volume": -0.59, "a": -0.042, "c": -0.101}, "volume_above_measured_percent": -3.2, "magnetic_order": "none"}, {"method": "r²SCAN", "program": "our DFT code", "values": {"volume": 18.31, "a": 6.472, "c": 5.245}, "minus_measured": {"volume": -0.16, "a": -0.015, "c": -0.021}, "volume_above_measured_percent": -0.9, "magnetic_order": "none", "vCPU_hours": 1.6, "longest_run": "Our DFT code, r²SCAN single point (6 atoms, 7×7×7 k-mesh, spin-polarised, light settings): 3.2 min on 4 vCPUs (Intel Xeon)"}, {"method": "r²SCAN", "program": "VASP 6.6.1", "values": {"volume": 18.3, "a": 6.475, "c": 5.239}, "minus_measured": {"volume": -0.17, "a": -0.012, "c": -0.027}, "volume_above_measured_percent": -0.9, "magnetic_order": "none"}, {"method": "r²SCAN", "program": "ABINIT 10.8.3", "values": {"volume": 18.32, "a": 6.475, "c": 5.242}, "minus_measured": {"volume": -0.15, "a": -0.012, "c": -0.024}, "volume_above_measured_percent": -0.8, "magnetic_order": "none"}, {"method": "r²SCAN+D3", "program": "our DFT code", "values": {"volume": 17.98, "a": 6.443, "c": 5.199}, "minus_measured": {"volume": -0.49, "a": -0.044, "c": -0.067}, "volume_above_measured_percent": -2.6, "magnetic_order": "none", "vCPU_hours": 1.6, "longest_run": "Our DFT code, r²SCAN+D3 single point (12 atoms, 160 k-points, spin-polarised, light settings): 3.4 min on 4 vCPUs (AMD EPYC)"}, {"method": "r²SCAN+D4", "program": "our DFT code", "values": {"volume": 18.21, "a": 6.463, "c": 5.23}, "minus_measured": {"volume": -0.26, "a": -0.024, "c": -0.036}, "volume_above_measured_percent": -1.4, "magnetic_order": "none", "vCPU_hours": 1.6, "longest_run": "Our DFT code, r²SCAN+D4 single point (12 atoms, 160 k-points, spin-polarised, light settings): 3.4 min on 4 vCPUs (Intel Xeon)"}, {"method": "r²SCAN+rVV10", "program": "our DFT code", "values": {"volume": 18.12, "a": 6.456, "c": 5.219}, "minus_measured": {"volume": -0.35, "a": -0.031, "c": -0.047}, "volume_above_measured_percent": -1.9, "magnetic_order": "none", "vCPU_hours": 1.4, "longest_run": "Our DFT code, r²SCAN+rVV10 single point (6 atoms, 7×7×7 k-mesh, spin-polarised, light settings): 2.6 min on 4 vCPUs (Intel Xeon)"}, {"method": "r²SCAN-L", "program": "VASP 6.6.1", "caution": "Some of these results are doubtful; see the notes after them.", "values": {"volume": 18.47, "a": 6.491, "c": 5.262}, "minus_measured": {"volume": 0.0, "a": 0.004, "c": -0.004}, "volume_above_measured_percent": 0.0, "magnetic_order": "none", "notes_on_the_results": {"notes": ["No lower state came from starting with parallel or opposed spins. But a rougher run with a net moment of 1 μB held in the primitive cell lay 55 meV per atom lower, so a state with moments probably lies lower."]}}, {"method": "r²SCAN, at 300 K with vibrations", "program": "Our DFT code; the learned potential PET-OMAD; the learned potential PET-MAD; the learned potential PET-OMat", "structure_from": "r²SCAN", "calculation": "quasi-harmonic phonons", "notes": ["Learned potentials only chose its wavevectors and screened its stability."], "values": {"volume": 18.5}, "details": {"volume": "and 18.31 without them"}, "minus_measured": {"volume": 0.03}, "vCPU_hours": 2.5, "longest_run": "Our DFT code, r²SCAN single point (12 atoms, 140 k-points): 50 s on 16 vCPUs (AMD EPYC)"}], "hybrid functionals": [{"method": "B3LYP", "program": "our DFT code", "values": {"volume": 18.79, "a": 6.493, "c": 5.349}, "minus_measured": {"volume": 0.32, "a": 0.006, "c": 0.083}, "volume_above_measured_percent": 1.8, "magnetic_order": "none", "vCPU_hours": 2.9, "longest_run": "Our DFT code, r²SCAN single point (6 atoms, 7×7×7 k-mesh, spin-polarised, light settings): 3.2 min on 4 vCPUs (Intel Xeon)"}, {"method": "HSE06", "program": "our DFT code", "values": {"volume": 18.35, "a": 6.413, "c": 5.353}, "minus_measured": {"volume": -0.12, "a": -0.074, "c": 0.087}, "volume_above_measured_percent": -0.6, "magnetic_order": "ferromagnetic", "vCPU_hours": 6.5, "longest_run": "Our DFT code, HSE06 single point (6 atoms, 5×5×5 k-mesh, spin-polarised): 6.3 min on 16 vCPUs (AMD EPYC)"}, {"method": "HSE06+D3", "program": "our DFT code", "values": {"volume": 17.26, "a": 6.33, "c": 5.17}, "minus_measured": {"volume": -1.21, "a": -0.157, "c": -0.096}, "volume_above_measured_percent": -6.5, "magnetic_order": "none", "vCPU_hours": 7.2, "longest_run": "Our DFT code, HSE06+D3 relaxation (6 atoms, 5×5×5 k-mesh, spin-polarised, 7 steps): 13 min on 16 vCPUs (AMD EPYC)"}, {"method": "HSEsol", "program": "our DFT code", "values": {"volume": 17.75, "a": 6.372, "c": 5.247}, "minus_measured": {"volume": -0.72, "a": -0.115, "c": -0.019}, "volume_above_measured_percent": -3.9, "magnetic_order": "none", "vCPU_hours": 7.7, "longest_run": "Our DFT code, HSEsol relaxation (6 atoms, 5×5×5 k-mesh, spin-polarised, 6 steps): 11 min on 16 vCPUs (AMD EPYC)"}, {"method": "PBE0", "program": "our DFT code", "values": {"volume": 18.25, "a": 6.433, "c": 5.293}, "minus_measured": {"volume": -0.22, "a": -0.054, "c": 0.027}, "volume_above_measured_percent": -1.2, "magnetic_order": "none", "vCPU_hours": 3.5, "longest_run": "Our DFT code, PBE0 relaxation (6 atoms, 5×5×5 k-mesh, 5 steps): 3.6 min on 16 vCPUs (AMD EPYC)"}, {"method": "r²SCAN0", "program": "our DFT code", "values": {"volume": 18.58, "a": 6.381, "c": 5.477}, "minus_measured": {"volume": 0.11, "a": -0.106, "c": 0.211}, "volume_above_measured_percent": 0.6, "magnetic_order": "ferrimagnetic", "vCPU_hours": 8.9, "longest_run": "Our DFT code, r²SCAN0 relaxation (6 atoms, 5×5×5 k-mesh, spin-polarised, 6 steps): 12 min on 16 vCPUs (AMD EPYC)"}, {"method": "r²SCANh", "program": "our DFT code", "values": {"volume": 18.29, "a": 6.435, "c": 5.299}, "minus_measured": {"volume": -0.18, "a": -0.052, "c": 0.033}, "volume_above_measured_percent": -1.0, "magnetic_order": "none", "vCPU_hours": 3.7, "longest_run": "Our DFT code, r²SCANh relaxation (6 atoms, 5×5×5 k-mesh, 6 steps): 3.5 min on 16 vCPUs (AMD EPYC)"}]}, "without_a_value": [{"methods": ["PBE+U in our DFT code"], "why": "Our set-up doesn't run it: PBE+U's Hubbard U and elements' energies were fitted to oxides, and don't hold in an alloy."}, {"methods": ["AM05 in VASP", "OFR2 in VASP"], "why": "It gave no result. The electrons did not reach self-consistency."}, {"methods": ["SCAN in VASP"], "why": "Our set-up doesn't run it."}, {"methods": ["AFQMC on the volume, on r²SCAN in our DFT code"], "why": "Our set-up doesn't run it: As it's set up here, AFQMC walks closed shells at one k-point, so it takes only an insulator without moments, and this crystal isn't one."}]}